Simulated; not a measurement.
{"formula": "Fe2GeO4", "space_group": "Fd-3m", "property": "magnetic order and moments", "units": {"spin moment of Fe": "μB"}, "notes": ["A real order can be non-collinear, or repeat over a longer distance than any of the few arrangements that are calculated.", "An ordered moment that is measured by neutrons includes the orbital part, and in an antiferromagnet is lowered by zero-point fluctuations of the spins, while a calculated one is the spin within a sphere.", "An atom's calculated moment is the spin within a sphere whose radius is about 0.4 of its shortest bond. That isn't what is measured: in an ionic crystal it leaves out part of the ion's spin, a tenth in one test. So no difference from a measured moment is worked out.", "A calculated order is given here only by its sort, so an antiferromagnetic one may have another pattern than the measured one.", "The measured volume is a single paper's, mostly at room temperature, and other papers' can differ from it by 1 or 2%.", "A ground state's magnetic order is among collinear orders.", "A ground state's spin moment of Fe is of the spin within an atomic sphere.", "A hybrid's magnetic order is among a few collinear orders from r²SCAN's search.", "Where a quantity has two measured values, the differences are from the first that is of the same thing as the calculation.", "The starting structure is a measured one from the Crystallography Open Database, with 14 atoms in the primitive cell.", "The ground states with a U are in r²SCAN+U (U = 2.5 eV on Fe) and PBE+U (U = 3.5 eV on Fe).", "Each ground state has the lowest of a few collinear magnetic orders, which needn't be the real crystal's.", "A method without structure_from relaxed the crystal itself. Its time sums all of its runs on this crystal, with any search of magnetic orders. A method with structure_from starts from that ground state, whose runs its time leaves out, and so does one with relaxed_again_from, which then relaxes the crystal by its own method. Runs on elements and free atoms, which many crystals share, are mostly left out too. Machines differ, so like runs' times can differ severalfold. K-points are counted before symmetry."], "notes_on_several_methods": [{"methods": ["LDA", "AM05", "BLYP", "PBE", "PBEsol", "revPBE", "RPBE", "BEEF-vdW", "optB86b-vdW", "optB88-vdW", "PBE+D3", "rev-vdW-DF2", "revPBE+D3", "rVV10", "vdW-DF-cx", "vdW-DF2", "vdW-DF3-opt2", "LAK", "revTPSS", "r²SCAN", "r²SCAN+D3", "r²SCAN+D4", "r²SCAN+rVV10"], "note": "The ground state's runs didn't search the filling of the open d or f shell, so a state of lower energy, perhaps with a gap, may have been missed."}], "caution": "Some of these results are doubtful; see the notes after them.", "measured": [{"quantity": "magnetic order", "value": "antiferromagnetic", "conditions": "an incommensurate amplitude wave, k near (2/3, 2/3, 0), at 2 K, by neutron diffraction, on a powder", "source": "Perversi et al., Communications Physics, 2018"}, {"quantity": "ordered moment of Fe", "value": 4.05, "conditions": "the largest amplitude of a modulated moment, at 1.8 K, by neutron diffraction, on a powder", "source": "Perversi et al., Communications Physics, 2018"}, {"quantity": "ordered moment of Fe", "value": 3, "conditions": "give or take 0.1, in a non-coplanar order with six propagation vectors, by neutron diffraction, on a single crystal", "source": "Chaix et al., arXiv:2504.21142, 2025"}], "calculated": {"the local density approximation": [{"method": "LDA", "program": "our DFT code", "qualified_as": {"magnetic order": "undecided"}, "values": {"magnetic order": "antiferromagnetic", "spin moment of Fe": 3.27}, "volume_above_measured_percent": -6.1, "vCPU_hours": 0.64, "longest_run": "Our DFT code, LDA single point with band energies (28 atoms, 392 k-points, bands at 98 k-points, spin-polarised): 44 s on 16 vCPUs (AMD EPYC)"}], "GGAs": [{"method": "AM05", "program": "VASP 6.6.1", "qualified_as": {"magnetic order": "undecided"}, "values": {"magnetic order": "ferromagnetic", "spin moment of Fe": 3.39}, "volume_above_measured_percent": -2.5}, {"method": "BLYP", "program": "our DFT code", "values": {"magnetic order": "ferromagnetic", "spin moment of Fe": 3.42}, "volume_above_measured_percent": 4.7, "vCPU_hours": 0.6, "longest_run": "Our DFT code, BLYP single point (28 atoms, 64 k-points, spin-polarised, light settings): 27 s on 4 vCPUs (Intel Xeon)"}, {"method": "PBE", "program": "VASP 6.6.1", "qualified_as": {"magnetic order": "undecided"}, "values": {"magnetic order": "antiferromagnetic", "spin moment of Fe": 3.38}, "volume_above_measured_percent": 1.3}, {"method": "PBE", "program": "our DFT code", "qualified_as": {"magnetic order": "undecided"}, "values": {"magnetic order": "antiferromagnetic", "spin moment of Fe": 3.38}, "volume_above_measured_percent": 1.4, "vCPU_hours": 1.5, "longest_run": "Our DFT code, PBE single point with band energies (28 atoms, 432 k-points, bands at 98 k-points, spin-polarised): 2.9 min on 16 vCPUs (Intel Xeon)"}, {"method": "PBEsol", "program": "our DFT code", "qualified_as": {"magnetic order": "undecided"}, "values": {"magnetic order": "antiferromagnetic", "spin moment of Fe": 3.34}, "volume_above_measured_percent": -2.7, "vCPU_hours": 1.6, "longest_run": "Our DFT code, PBEsol single point (28 atoms, 432 k-points, spin-polarised): 2.2 min on 16 vCPUs (Intel Xeon)"}, {"method": "PBEsol", "program": "VASP 6.6.1", "qualified_as": {"magnetic order": "undecided"}, "values": {"magnetic order": "ferromagnetic", "spin moment of Fe": 3.38}, "volume_above_measured_percent": -2.6}, {"method": "revPBE", "program": "our DFT code", "values": {"magnetic order": "ferromagnetic", "spin moment of Fe": 3.43}, "volume_above_measured_percent": 3.6, "vCPU_hours": 0.52, "longest_run": "Our DFT code, revPBE relaxation (28 atoms, 108 k-points, spin-polarised, 11 steps): 40 s on 16 vCPUs (AMD EPYC)"}, {"method": "RPBE", "program": "our DFT code", "qualified_as": {"magnetic order": "undecided"}, "values": {"magnetic order": "ferromagnetic", "spin moment of Fe": 3.44}, "volume_above_measured_percent": 4.5, "vCPU_hours": 0.61, "longest_run": "Our DFT code, RPBE single point (28 atoms, 64 k-points, spin-polarised, light settings): 32 s on 4 vCPUs (Intel Xeon)"}], "GGAs with dispersion forces": [{"method": "BEEF-vdW", "program": "VASP 6.6.1", "qualified_as": {"magnetic order": "undecided"}, "values": {"magnetic order": "ferromagnetic", "spin moment of Fe": 3.45}, "volume_above_measured_percent": 2.9}, {"method": "optB86b-vdW", "program": "VASP 6.6.1", "qualified_as": {"magnetic order": "undecided"}, "values": {"magnetic order": "ferromagnetic", "spin moment of Fe": 3.4}, "volume_above_measured_percent": -0.8}, {"method": "optB88-vdW", "program": "VASP 6.6.1", "qualified_as": {"magnetic order": "undecided"}, "values": {"magnetic order": "ferromagnetic", "spin moment of Fe": 3.4}, "volume_above_measured_percent": 0.4}, {"method": "PBE+D3", "program": "our DFT code", "qualified_as": {"magnetic order": "undecided"}, "caution": "Some of these results are doubtful; see the notes after them.", "values": {"magnetic order": "antiferromagnetic", "spin moment of Fe": 3.37}, "volume_above_measured_percent": -0.2, "vCPU_hours": 1.3, "longest_run": "Our DFT code, PBE+D3 relaxation (28 atoms, 196 k-points, spin-polarised, 12 steps): 2.9 min on 16 vCPUs (Intel Xeon)"}, {"method": "rev-vdW-DF2", "program": "VASP 6.6.1", "qualified_as": {"magnetic order": "undecided"}, "values": {"magnetic order": "ferromagnetic", "spin moment of Fe": 3.4}, "volume_above_measured_percent": -0.5}, {"method": "revPBE+D3", "program": "our DFT code", "caution": "Some of these results are doubtful; see the notes after them.", "values": {"magnetic order": "ferromagnetic", "spin moment of Fe": 3.41}, "volume_above_measured_percent": 0.4, "vCPU_hours": 0.57, "longest_run": "Our DFT code, revPBE+D3 relaxation (28 atoms, 196 k-points, spin-polarised, 13 steps): 43 s on 16 vCPUs (AMD EPYC)"}, {"method": "rVV10", "program": "VASP 6.6.1", "values": {"magnetic order": "ferromagnetic", "spin moment of Fe": 3.4}, "volume_above_measured_percent": 2.9}, {"method": "vdW-DF-cx", "program": "VASP 6.6.1", "qualified_as": {"magnetic order": "undecided"}, "values": {"magnetic order": "ferromagnetic", "spin moment of Fe": 3.4}, "volume_above_measured_percent": -1.8}, {"method": "vdW-DF2", "program": "VASP 6.6.1", "qualified_as": {"magnetic order": "undecided"}, "values": {"magnetic order": "ferromagnetic", "spin moment of Fe": 3.42}, "volume_above_measured_percent": 7.8}, {"method": "vdW-DF3-opt2", "program": "VASP 6.6.1", "qualified_as": {"magnetic order": "undecided"}, "values": {"magnetic order": "ferromagnetic", "spin moment of Fe": 3.39}, "volume_above_measured_percent": -0.9}], "meta-GGAs": [{"method": "LAK", "program": "VASP 6.6.1", "values": {"magnetic order": "ferromagnetic", "spin moment of Fe": 3.55}, "volume_above_measured_percent": 2.7}, {"method": "MS2", "program": "VASP 6.6.1", "values": {"magnetic order": "none", "spin moment of Fe": 0.0}, "volume_above_measured_percent": -11.0}, {"method": "r²SCAN", "program": "our DFT code", "notes": ["In our tests r²SCAN made most magnetic metals' net moments too large, a few by over half. A weak moment can be several times too large, and even a large one may not be real."], "values": {"magnetic order": "ferromagnetic", "spin moment of Fe": 3.48}, "volume_above_measured_percent": -1.1, "vCPU_hours": 3.0, "longest_run": "Our DFT code, r²SCAN single point with band energies (14 atoms, 700 k-points, bands at 507 k-points, spin-polarised): 2.4 min on 16 vCPUs (Intel Xeon)"}, {"method": "r²SCAN", "program": "VASP 6.6.1", "qualified_as": {"magnetic order": "undecided"}, "notes": ["In our tests r²SCAN made most magnetic metals' net moments too large, a few by over half. A weak moment can be several times too large, and even a large one may not be real."], "values": {"magnetic order": "ferromagnetic", "spin moment of Fe": 3.49}, "volume_above_measured_percent": -0.7}, {"method": "r²SCAN", "program": "ABINIT 10.8.3", "values": {"magnetic order": "ferromagnetic", "spin moment of Fe": 3.46}, "volume_above_measured_percent": -0.9}, {"method": "r²SCAN+D3", "program": "our DFT code", "notes": ["In our tests, without D3, r²SCAN made most magnetic metals' net moments too large, a few by over half. A weak moment can be several times too large, and even a large one may not be real."], "caution": "Some of these results are doubtful; see the notes after them.", "values": {"magnetic order": "ferromagnetic", "spin moment of Fe": 3.48}, "volume_above_measured_percent": -1.8, "vCPU_hours": 3.7, "longest_run": "Our DFT code, r²SCAN+D3 single point (28 atoms, 432 k-points, spin-polarised): 3.8 min on 16 vCPUs (Intel Xeon)"}, {"method": "r²SCAN+D4", "program": "our DFT code", "notes": ["In our tests, without D4, r²SCAN made most magnetic metals' net moments too large, a few by over half. A weak moment can be several times too large, and even a large one may not be real."], "values": {"magnetic order": "ferromagnetic", "spin moment of Fe": 3.48}, "volume_above_measured_percent": -1.7, "vCPU_hours": 3.2, "longest_run": "Our DFT code, r²SCAN+D4 single point (28 atoms, 64 k-points, spin-polarised, light settings): 2.3 min on 4 vCPUs (Intel Xeon)"}, {"method": "r²SCAN+rVV10", "program": "our DFT code", "qualified_as": {"magnetic order": "undecided"}, "values": {"magnetic order": "ferromagnetic", "spin moment of Fe": 3.46}, "volume_above_measured_percent": -1.9, "vCPU_hours": 1.6, "longest_run": "Our DFT code, r²SCAN+rVV10 relaxation (28 atoms, 64 k-points, spin-polarised, 5 steps): 78 s on 16 vCPUs (AMD EPYC)"}], "functionals with a Hubbard U": [{"method": "PBE+U", "program": "our DFT code", "values": {"magnetic order": "antiferromagnetic", "spin moment of Fe": 3.46}, "volume_above_measured_percent": 4.7, "vCPU_hours": 0.46, "longest_run": "Our DFT code, PBE+U search for the lowest filling of the orbitals (14 atoms, 16 k-points, spin-polarised, light settings): 1.8 min on 4 vCPUs (Intel Xeon)"}, {"method": "r²SCAN+U", "program": "our DFT code", "values": {"magnetic order": "antiferromagnetic", "spin moment of Fe": 3.48}, "volume_above_measured_percent": 0.8, "vCPU_hours": 1.8, "longest_run": "Our DFT code, r²SCAN+U relaxation (28 atoms, 216 k-points, spin-polarised, 5 steps): 93 s on 16 vCPUs (AMD EPYC)"}, {"method": "PBEsol with its own U and V", "program": "our DFT code", "structure_from": "r²SCAN+U", "calculation": "linear response for U and V", "magnetic_order_of_its_ground_state": "antiferromagnetic", "values": {"spin moment of Fe": 3.46}, "vCPU_hours": 17, "longest_run": "Our DFT code, PBEsol+U+V self-consistent Hubbard parameters by DFPT with ground states and bands (28 atoms, 2×2×2 k-mesh, 2-point q-mesh, spin-polarised): 17 min on 60 vCPUs (AMD EPYC)"}, {"method": "r²SCAN with its own U and V", "program": "our DFT code", "structure_from": "r²SCAN+U", "calculation": "linear response for U and V in r²SCAN", "magnetic_order_of_its_ground_state": "antiferromagnetic", "values": {"spin moment of Fe": 3.51}, "vCPU_hours": 130, "longest_run": "Our DFT code, r²SCAN+U+V self-consistent Hubbard parameters by finite-difference linear response in the cell and a supercell, with ground states and bands (224 atoms, 1 k-point, spin-polarised): 2.2 h on 60 vCPUs (AMD EPYC)"}], "hybrid functionals": [{"method": "B3LYP", "program": "our DFT code", "values": {"magnetic order": "antiferromagnetic", "spin moment of Fe": 3.48}, "volume_above_measured_percent": 2.9, "vCPU_hours": 31, "longest_run": "Our DFT code, B3LYP single point (28 atoms, 64 k-points, spin-polarised): 7.6 min on 32 vCPUs (Intel Xeon)"}, {"method": "HSE06", "program": "our DFT code", "values": {"magnetic order": "antiferromagnetic", "spin moment of Fe": 3.49}, "volume_above_measured_percent": 0.3, "vCPU_hours": 35, "longest_run": "Our DFT code, HSE06 single point (28 atoms, 64 k-points, spin-polarised): 8.3 min on 32 vCPUs (Intel Xeon)"}, {"method": "HSE06+D3", "program": "our DFT code", "caution": "Some of these results are doubtful; see the notes after them.", "values": {"magnetic order": "antiferromagnetic", "spin moment of Fe": 3.48}, "volume_above_measured_percent": -1.4, "vCPU_hours": 22, "longest_run": "Our DFT code, HSE06+D3 single point (28 atoms, 64 k-points, spin-polarised): 8.5 min on 32 vCPUs (Intel Xeon)"}, {"method": "HSEsol", "program": "our DFT code", "values": {"magnetic order": "antiferromagnetic", "spin moment of Fe": 3.46}, "volume_above_measured_percent": -2.5, "vCPU_hours": 78, "longest_run": "Our DFT code, HSEsol relaxation (28 atoms, 64 k-points, spin-polarised, 5 steps): 32 min on 32 vCPUs (Intel Xeon)"}, {"method": "PBE0", "program": "our DFT code", "values": {"magnetic order": "antiferromagnetic", "spin moment of Fe": 3.49}, "volume_above_measured_percent": 0.2, "vCPU_hours": 33, "longest_run": "Our DFT code, PBE0 single point (28 atoms, 64 k-points, spin-polarised): 8.8 min on 32 vCPUs (Intel Xeon)"}, {"method": "r²SCAN0", "program": "our DFT code", "values": {"magnetic order": "antiferromagnetic", "spin moment of Fe": 3.53}, "volume_above_measured_percent": -1.3, "vCPU_hours": 35, "longest_run": "Our DFT code, r²SCAN0 relaxation (28 atoms, 64 k-points, spin-polarised, 6 steps): 8.4 min on 32 vCPUs (Intel Xeon)"}, {"method": "r²SCANh", "program": "our DFT code", "values": {"magnetic order": "antiferromagnetic", "spin moment of Fe": 3.49}, "volume_above_measured_percent": -0.8, "vCPU_hours": 32, "longest_run": "Our DFT code, r²SCANh single point (28 atoms, 64 k-points, spin-polarised): 9.7 min on 32 vCPUs (Intel Xeon)"}]}, "without_a_value": [{"methods": ["SCAN in VASP"], "why": "Our set-up doesn't run it."}, {"methods": ["r²SCAN-L in VASP"], "why": "Our set-up doesn't run it."}, {"methods": ["OFR2 in VASP"], "why": "Our set-up doesn't run it."}], "notes_on_the_results": {"notes_on_several_methods": [{"methods": ["LDA", "PBE", "PBEsol in our DFT code", "PBE+D3"], "note": "Its relaxed structure has space group R3m."}, {"methods": ["PBE+D3", "revPBE+D3", "r²SCAN+D3", "HSE06+D3"], "note": "D3's coefficients change steeply with this crystal's size, which may have given it a false cell, energy, modulus or magnetic order."}]}}